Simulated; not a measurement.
{"formula": "RhGe", "space_group": "Pnma", "property": "Sommerfeld coefficient", "units": {"Sommerfeld coefficient": "mJ/(mol K²)"}, "notes": ["A measured coefficient includes the enhancement of the electrons' mass by phonons and by spin fluctuations.", "The measured volume is a single paper's, mostly at room temperature, and other papers' can differ from it by 1 or 2%.", "A value from a ground state's bands leaves out spin–orbit coupling.", "The starting structure is a measured one from the Crystallography Open Database, with 8 atoms in the primitive cell.", "A method without structure_from relaxed the crystal itself. Its time sums all of its runs on this crystal, with any search of magnetic orders. A method with structure_from starts from that ground state, whose runs its time leaves out, and so does one with relaxed_again_from, which then relaxes the crystal by its own method. Runs on elements and free atoms, which many crystals share, are mostly left out too. Machines differ, so like runs' times can differ severalfold. K-points are counted before symmetry."], "measured": [{"quantity": "Sommerfeld coefficient", "value": 3.55, "conditions": "below 6 K, from the heat capacity, on a polycrystal", "source": "Hirai et al., arXiv:1803.07238, 2018"}], "calculated": {"the local density approximation": [{"method": "LDA's bands alone, averaged over about 0.1 eV", "program": "our DFT code", "values": {"Sommerfeld coefficient": 2.26}, "minus_measured": {"Sommerfeld coefficient": -1.29}, "volume_above_measured_percent": -3.1, "vCPU_hours": 0.13, "longest_run": "Our DFT code, LDA relaxation (8 atoms, 320 k-points, 7 steps): 35 s on 4 vCPUs (Intel Xeon)"}], "GGAs": [{"method": "AM05's bands alone, averaged over about 0.1 eV", "program": "VASP 6.6.1", "values": {"Sommerfeld coefficient": 2.29}, "minus_measured": {"Sommerfeld coefficient": -1.26}, "volume_above_measured_percent": -1.9}, {"method": "BLYP's bands alone, averaged over about 0.1 eV", "program": "our DFT code", "values": {"Sommerfeld coefficient": 2.2}, "minus_measured": {"Sommerfeld coefficient": -1.35}, "volume_above_measured_percent": 11.6, "vCPU_hours": 0.15, "longest_run": "Our DFT code, BLYP relaxation (8 atoms, 320 k-points, 8 steps): 42 s on 4 vCPUs (Intel Xeon)"}, {"method": "PBE's bands alone, averaged over about 0.1 eV", "program": "VASP 6.6.1", "values": {"Sommerfeld coefficient": 2.4}, "minus_measured": {"Sommerfeld coefficient": -1.15}, "volume_above_measured_percent": 3.2}, {"method": "PBE's bands alone, averaged over about 0.1 eV", "program": "our DFT code", "values": {"Sommerfeld coefficient": 2.36}, "minus_measured": {"Sommerfeld coefficient": -1.19}, "volume_above_measured_percent": 3.1, "vCPU_hours": 0.12, "longest_run": "Our DFT code, PBE relaxation (8 atoms, 320 k-points, 7 steps): 29 s on 4 vCPUs (Intel Xeon)"}, {"method": "PBEsol's bands alone, averaged over about 0.1 eV", "program": "our DFT code", "values": {"Sommerfeld coefficient": 2.38}, "minus_measured": {"Sommerfeld coefficient": -1.17}, "volume_above_measured_percent": -1.2, "vCPU_hours": 0.12, "longest_run": "Our DFT code, PBEsol relaxation (8 atoms, 320 k-points, 7 steps): 34 s on 4 vCPUs (Intel Xeon)"}, {"method": "PBEsol's bands alone, averaged over about 0.1 eV", "program": "VASP 6.6.1", "values": {"Sommerfeld coefficient": 2.37}, "minus_measured": {"Sommerfeld coefficient": -1.18}, "volume_above_measured_percent": -1.2}, {"method": "revPBE's bands alone, averaged over about 0.1 eV", "program": "our DFT code", "values": {"Sommerfeld coefficient": 2.38}, "minus_measured": {"Sommerfeld coefficient": -1.17}, "volume_above_measured_percent": 4.6, "vCPU_hours": 0.14, "longest_run": "Our DFT code, revPBE relaxation (8 atoms, 320 k-points, 7 steps): 34 s on 4 vCPUs (Intel Xeon)"}, {"method": "RPBE's bands alone, averaged over about 0.1 eV", "program": "our DFT code", "values": {"Sommerfeld coefficient": 2.39}, "minus_measured": {"Sommerfeld coefficient": -1.16}, "volume_above_measured_percent": 5.1, "vCPU_hours": 0.15, "longest_run": "Our DFT code, RPBE relaxation (8 atoms, 320 k-points, 7 steps): 35 s on 4 vCPUs (Intel Xeon)"}], "GGAs with dispersion forces": [{"method": "BEEF-vdW's bands alone, averaged over about 0.1 eV", "program": "VASP 6.6.1", "values": {"Sommerfeld coefficient": 2.41}, "minus_measured": {"Sommerfeld coefficient": -1.14}, "volume_above_measured_percent": 4.5}, {"method": "optB86b-vdW's bands alone, averaged over about 0.1 eV", "program": "VASP 6.6.1", "values": {"Sommerfeld coefficient": 2.37}, "minus_measured": {"Sommerfeld coefficient": -1.18}, "volume_above_measured_percent": 0.9}, {"method": "optB88-vdW's bands alone, averaged over about 0.1 eV", "program": "VASP 6.6.1", "values": {"Sommerfeld coefficient": 2.31}, "minus_measured": {"Sommerfeld coefficient": -1.24}, "volume_above_measured_percent": 3.8}, {"method": "PBE+D3's bands alone, averaged over about 0.1 eV", "program": "our DFT code", "values": {"Sommerfeld coefficient": 2.35}, "minus_measured": {"Sommerfeld coefficient": -1.2}, "volume_above_measured_percent": -0.6, "vCPU_hours": 0.14, "longest_run": "Our DFT code, PBE+D3 relaxation (8 atoms, 320 k-points, 7 steps): 35 s on 4 vCPUs (Intel Xeon)"}, {"method": "rev-vdW-DF2's bands alone, averaged over about 0.1 eV", "program": "VASP 6.6.1", "values": {"Sommerfeld coefficient": 2.35}, "minus_measured": {"Sommerfeld coefficient": -1.2}, "volume_above_measured_percent": 1.7}, {"method": "revPBE+D3's bands alone, averaged over about 0.1 eV", "program": "our DFT code", "values": {"Sommerfeld coefficient": 1.89}, "minus_measured": {"Sommerfeld coefficient": -1.66}, "volume_above_measured_percent": -2.4, "vCPU_hours": 0.15, "longest_run": "Our DFT code, revPBE+D3 relaxation (8 atoms, 320 k-points, 8 steps): 35 s on 4 vCPUs (Intel Xeon)"}, {"method": "rVV10's bands alone, averaged over about 0.1 eV", "program": "VASP 6.6.1", "values": {"Sommerfeld coefficient": 2.4}, "minus_measured": {"Sommerfeld coefficient": -1.15}, "volume_above_measured_percent": 6.7}, {"method": "vdW-DF-cx's bands alone, averaged over about 0.1 eV", "program": "VASP 6.6.1", "values": {"Sommerfeld coefficient": 2.38}, "minus_measured": {"Sommerfeld coefficient": -1.17}, "volume_above_measured_percent": -0.6}, {"method": "vdW-DF2's bands alone, averaged over about 0.1 eV", "program": "VASP 6.6.1", "values": {"Sommerfeld coefficient": 2.07}, "minus_measured": {"Sommerfeld coefficient": -1.48}, "volume_above_measured_percent": 16.8}, {"method": "vdW-DF3-opt2's bands alone, averaged over about 0.1 eV", "program": "VASP 6.6.1", "values": {"Sommerfeld coefficient": 2.37}, "minus_measured": {"Sommerfeld coefficient": -1.18}, "volume_above_measured_percent": 1.1}], "meta-GGAs": [{"method": "LAK's bands alone, averaged over about 0.1 eV", "program": "VASP 6.6.1", "values": {"Sommerfeld coefficient": 2.36}, "minus_measured": {"Sommerfeld coefficient": -1.19}, "volume_above_measured_percent": 4.6}, {"method": "MS2's bands alone, averaged over about 0.1 eV", "program": "VASP 6.6.1", "values": {"Sommerfeld coefficient": 2.16}, "minus_measured": {"Sommerfeld coefficient": -1.39}, "volume_above_measured_percent": -1.9}, {"method": "OFR2's bands alone, averaged over about 0.1 eV", "program": "VASP 6.6.1", "values": {"Sommerfeld coefficient": 2.34}, "minus_measured": {"Sommerfeld coefficient": -1.21}, "volume_above_measured_percent": -0.5}, {"method": "revTPSS's bands alone, averaged over about 0.1 eV", "program": "VASP 6.6.1", "values": {"Sommerfeld coefficient": 1.73}, "minus_measured": {"Sommerfeld coefficient": -1.82}, "volume_above_measured_percent": -2.0}, {"method": "r²SCAN's bands alone, averaged over about 0.1 eV", "program": "our DFT code", "values": {"Sommerfeld coefficient": 2.18}, "minus_measured": {"Sommerfeld coefficient": -1.37}, "volume_above_measured_percent": 0.7, "vCPU_hours": 0.11, "longest_run": "Our DFT code, r²SCAN single point with band energies (8 atoms, 360 k-points, bands at 315 k-points): 38 s on 4 vCPUs (Intel Xeon Platinum 8259CL)"}, {"method": "r²SCAN's bands alone, averaged over about 0.1 eV", "program": "VASP 6.6.1", "values": {"Sommerfeld coefficient": 2.24}, "minus_measured": {"Sommerfeld coefficient": -1.31}, "volume_above_measured_percent": 0.6}, {"method": "r²SCAN's bands alone, averaged over about 0.1 eV", "program": "ABINIT 10.8.3", "values": {"Sommerfeld coefficient": 2.23}, "minus_measured": {"Sommerfeld coefficient": -1.32}, "volume_above_measured_percent": 1.3}, {"method": "r²SCAN+D3's bands alone, averaged over about 0.1 eV", "program": "our DFT code", "values": {"Sommerfeld coefficient": 2.2}, "minus_measured": {"Sommerfeld coefficient": -1.35}, "volume_above_measured_percent": -1.0, "vCPU_hours": 0.17, "longest_run": "Our DFT code, r²SCAN+D3 single point (8 atoms, 270 k-points, spin-polarised, light settings): 21 s on 4 vCPUs (Intel Xeon)"}, {"method": "r²SCAN+D4's bands alone, averaged over about 0.1 eV", "program": "our DFT code", "values": {"Sommerfeld coefficient": 2.19}, "minus_measured": {"Sommerfeld coefficient": -1.36}, "volume_above_measured_percent": -0.5, "vCPU_hours": 0.2, "longest_run": "Our DFT code, r²SCAN+D4 single point (8 atoms, 756 k-points): 25 s on 4 vCPUs (Intel Xeon)"}, {"method": "r²SCAN+rVV10's bands alone, averaged over about 0.1 eV", "program": "our DFT code", "values": {"Sommerfeld coefficient": 2.2}, "minus_measured": {"Sommerfeld coefficient": -1.35}, "volume_above_measured_percent": -0.5, "vCPU_hours": 0.18, "longest_run": "Our DFT code, r²SCAN+rVV10 single point (8 atoms, 756 k-points): 26 s on 4 vCPUs (Intel Xeon)"}, {"method": "r²SCAN-L's bands alone, averaged over about 0.1 eV", "program": "VASP 6.6.1", "values": {"Sommerfeld coefficient": 2.33}, "minus_measured": {"Sommerfeld coefficient": -1.22}, "volume_above_measured_percent": 2.7}, {"method": "SCAN's bands alone, averaged over about 0.1 eV", "program": "VASP 6.6.1", "values": {"Sommerfeld coefficient": 2.23}, "minus_measured": {"Sommerfeld coefficient": -1.32}, "volume_above_measured_percent": -1.3}]}}